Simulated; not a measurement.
{"formula": "PbWO4", "space_group": "I4_1/a", "property": "thermal expansion", "units": {"linear thermal expansion along c": "10⁻⁶/K", "linear thermal expansion in the basal plane": "10⁻⁶/K"}, "notes": ["The starting structure is a measured one from the Crystallography Open Database, with 12 atoms in the primitive cell.", "A method without structure_from relaxed the crystal itself. Its time sums all of its runs on this crystal, with any search of magnetic orders. A method with structure_from starts from that ground state, whose runs its time leaves out, and so does one with relaxed_again_from, which then relaxes the crystal by its own method. Runs on elements and free atoms, which many crystals share, are mostly left out too. Machines differ, so like runs' times can differ severalfold. K-points are counted before symmetry."], "notes_on_several_methods": [{"methods": "all", "note": "This first-order formula was chosen here over the full quasi-harmonic one because it matched measured expansions better, and this crystal may have been among those compared."}], "measured": [{"quantity": "linear thermal expansion along c", "value": 29.5, "conditions": "along c, from 298 to 1,173 K, on a single crystal", "source": "Ishii et al., 1996", "remark": "Expansion usually quickens as a crystal warms, so a value that takes in higher temperatures tends to lie above the one at 300 K."}, {"quantity": "linear thermal expansion in the basal plane", "value": 12.8, "conditions": "in the basal plane, from 298 to 1,173 K, on a single crystal", "source": "Ishii et al., 1996", "remark": "Expansion usually quickens as a crystal warms, so a value that takes in higher temperatures tends to lie above the one at 300 K."}], "calculated": {"learned potentials": [{"method": "PET-MAD, quasi-harmonic to first order, on a structure that the potential relaxed and DFT didn't, at 300 K", "program": "the learned potential PET-MAD", "relaxed_again_from": "r²SCAN", "calculation": "quasi-harmonic phonons in a learned potential", "values": {"linear thermal expansion along c": 40.9, "linear thermal expansion in the basal plane": 14.7}, "vCPU_hours": 0.18, "longest_run": "The learned potential PET-MAD, relaxation, and quasi-harmonic phonons in supercells (12-atom unit cell): 2.3 min on 4 vCPUs (AMD EPYC)", "notes_on_the_results": {"notes": ["The axes are those of its cell in I4_1/a, with a = 5.47 and c = 12.00 Å. The values along them are very unsure: the length of our pulls alone can part two equivalent directions by 10 × 10⁻⁶/K, as it did when hcp Zr was treated as orthorhombic. It leaves out electrons, spins, defects, melting and other changes of phase, and any anharmonicity beyond the modes' shift with strain."]}}, {"method": "PET-OMAD, quasi-harmonic to first order, on a structure that the potential relaxed and DFT didn't, at 300 K", "program": "the learned potential PET-OMAD", "relaxed_again_from": "r²SCAN", "calculation": "quasi-harmonic phonons in a learned potential", "values": {"linear thermal expansion along c": 22.9, "linear thermal expansion in the basal plane": 12.9}, "vCPU_hours": 0.13, "longest_run": "The learned potential PET-OMAD, relaxation, and quasi-harmonic phonons in supercells (12-atom unit cell): 1.8 min on 4 vCPUs (AMD EPYC)", "notes_on_the_results": {"notes": ["The axes are those of its cell in I4_1/a, with a = 5.46 and c = 11.95 Å. The values along them are very unsure: the length of our pulls alone can part two equivalent directions by 10 × 10⁻⁶/K, as it did when hcp Zr was treated as orthorhombic."]}}, {"method": "PET-OMat, quasi-harmonic to first order, on a structure that the potential relaxed and DFT didn't, at 300 K", "program": "the learned potential PET-OMat", "relaxed_again_from": "r²SCAN", "calculation": "quasi-harmonic phonons in a learned potential", "values": {"linear thermal expansion along c": 12.4, "linear thermal expansion in the basal plane": 19.4}, "vCPU_hours": 0.13, "longest_run": "The learned potential PET-OMat, relaxation, and quasi-harmonic phonons in supercells (12-atom unit cell): 1.8 min on 4 vCPUs (AMD EPYC)", "notes_on_the_results": {"notes": ["The axes are those of its cell in I4_1/a, with a = 5.57 and c = 12.20 Å. The values along them are very unsure: the length of our pulls alone can part two equivalent directions by 10 × 10⁻⁶/K, as it did when hcp Zr was treated as orthorhombic. It leaves out electrons, spins, defects, melting and other changes of phase, and any anharmonicity beyond the modes' shift with strain."]}}], "GGAs": [{"method": "PBEsol, quasi-harmonic to first order, at 300 K, on the crystal relaxed again in that", "program": "The DFT code; the learned potential PET-OMAD; the learned potential PET-MAD; the learned potential PET-OMat", "relaxed_again_from": "r²SCAN", "calculation": "quasi-harmonic phonons", "notes": ["Learned potentials only chose its wavevectors and screened its stability."], "values": {"linear thermal expansion along c": 25.8, "linear thermal expansion in the basal plane": 11.4}, "vCPU_hours": 7.1, "longest_run": "PBEsol single point (24 atoms, 50 k-points): 1.9 min on 4 vCPUs (Intel Xeon)"}], "meta-GGAs": [{"method": "r²SCAN, quasi-harmonic to first order, at 300 K", "program": "The DFT code; the learned potential PET-OMAD; the learned potential PET-MAD; the learned potential PET-OMat", "structure_from": "r²SCAN", "calculation": "quasi-harmonic phonons", "notes": ["Learned potentials only chose its wavevectors and screened its stability."], "values": {"linear thermal expansion along c": 26.7, "linear thermal expansion in the basal plane": 11.7}, "vCPU_hours": 13, "longest_run": "r²SCAN single point (24 atoms, 32 k-points): 3.2 min on 4 vCPUs (Intel Xeon)"}]}}